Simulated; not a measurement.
{"formula": "GdPt", "space_group": "Pnma", "property": "formation and cohesive energy", "units": {"formation energy": "eV per atom", "cohesive energy": "eV per atom"}, "notes": ["A measured enthalpy of formation is usually for about 298 K, and from the elements in their standard states. It includes zero-point motion and the heat that the compound and its elements take up from 0 K, which a calculated formation energy leaves out.", "The measured volume is a single paper's, mostly at room temperature, and other papers' can differ from it by 1 or 2%.", "The starting structure is a measured one from the Crystallography Open Database, with 8 atoms in the primitive cell.", "Each ground state has the lowest of a few collinear magnetic orders, which needn't be the real crystal's.", "A method without structure_from relaxed the crystal itself. Its time sums all of its runs on this crystal, with any search of magnetic orders. A method with structure_from starts from that ground state, whose runs its time leaves out, and so does one with relaxed_again_from, which then relaxes the crystal by its own method. Runs on elements and free atoms, which many crystals share, are mostly left out too. Machines differ, so like runs' times can differ severalfold. K-points are counted before symmetry."], "measured": [{"quantity": "enthalpy of formation", "value": -1.133, "conditions": "give or take 0.029, by direct synthesis calorimetry, taken here to be of the form with space group Pnma", "source": "Guo and Kleppa, Journal of Alloys and Compounds, 1995"}, {"quantity": "cohesive energy", "value": 6.12, "conditions": "as an enthalpy, which we made from the first enthalpy of formation above and the elements' measured enthalpies of atomisation at 298 K", "source": "for the elements, Li, A Compendium of Geochemistry, 2000, Table I-2, mostly from the NBS tables of 1982", "remark": "Vibrations, and the free atoms' spin–orbit coupling, usually put such a value below the cohesive energy that is calculated without them, most of all with light or with heavy elements."}], "calculated": {"learned potentials": [{"method": "MACE-MPA-0 (a learned potential that was trained on PBE), at its own relaxed structure and not DFT's", "program": "UPET 0.3.1; MACE 0.3.16; ASE 3.30", "values": {"formation energy": -1.238}, "minus_measured": {"formation energy": -0.105}, "vCPU_hours": 0.22, "longest_run": "The learned potentials MACE-MPA-0, PET-OMat and PET-OMATPES, relaxation in each (36 atoms): 36 s on 4 vCPUs (AMD EPYC)", "time_is_shared_with": ["PET-OMATPES", "PET-OMat"]}, {"method": "PET-OMat (a learned potential that was trained on PBE), at its own relaxed structure and not DFT's", "program": "UPET 0.3.1; MACE 0.3.16; ASE 3.30", "values": {"formation energy": -1.216}, "minus_measured": {"formation energy": -0.083}, "vCPU_hours": 0.22, "longest_run": "The learned potentials MACE-MPA-0, PET-OMat and PET-OMATPES, relaxation in each (36 atoms): 36 s on 4 vCPUs (AMD EPYC)", "time_is_shared_with": ["PET-OMATPES", "MACE-MPA-0"]}, {"method": "PET-OMATPES (a learned potential that was trained on r²SCAN), at its own relaxed structure and not DFT's", "program": "UPET 0.3.1; MACE 0.3.16; ASE 3.30", "values": {"formation energy": -1.314}, "minus_measured": {"formation energy": -0.181}, "vCPU_hours": 0.22, "longest_run": "The learned potentials MACE-MPA-0, PET-OMat and PET-OMATPES, relaxation in each (36 atoms): 36 s on 4 vCPUs (AMD EPYC)", "time_is_shared_with": ["PET-OMat", "MACE-MPA-0"]}], "the local density approximation": [{"method": "LDA", "program": "our DFT code", "notes": ["Its formation energy is from hcp Gd (space group P6_3/mmc, antiferromagnetic in LDA, unlike the real metal) and fcc Pt (space group Fm-3m).", "Its PAW files were made for PBE, and in tests two programs' LDA formation energies typically differed by 0.01 eV per atom, and by 0.02 in oxides."], "values": {"formation energy": -1.206}, "minus_measured": {"formation energy": -0.073}, "volume_above_measured_percent": -4.6, "magnetic_order": "antiferromagnetic, undecided", "vCPU_hours": 1.4, "longest_run": "Our DFT code, LDA single point with band energies (16 atoms, 280 k-points, bands at 216 k-points, spin-polarised): 62 s on 16 vCPUs (AMD EPYC)"}], "GGAs": [{"method": "AM05", "program": "VASP 6.6.1", "values": {"formation energy": -1.151}, "minus_measured": {"formation energy": -0.018}, "volume_above_measured_percent": -1.7, "magnetic_order": "ferromagnetic, undecided", "notes_on_the_results": {"notes": ["Its formation energy is from hcp Gd (space group P6_3/mmc, antiferromagnetic in AM05, unlike the real metal) and fcc Pt (space group Fm-3m)."]}}, {"method": "BLYP", "program": "our DFT code", "notes": ["Its formation energy is from hcp Gd (space group P6_3/mmc, antiferromagnetic in BLYP, unlike the real metal) and fcc Pt (space group Fm-3m)."], "values": {"formation energy": -1.415}, "minus_measured": {"formation energy": -0.282}, "volume_above_measured_percent": 8.9, "magnetic_order": "antiferromagnetic, undecided", "vCPU_hours": 1.2, "longest_run": "Our DFT code, BLYP single point (8 atoms, 480 k-points, spin-polarised): 43 s on 4 vCPUs (AMD EPYC)"}, {"method": "PBE", "program": "VASP 6.6.1", "notes": ["Its formation energy is from hcp Gd (space group P6_3/mmc, antiferromagnetic in PBE, unlike the real metal) and fcc Pt (space group Fm-3m)."], "values": {"formation energy": -1.22}, "minus_measured": {"formation energy": -0.087}, "volume_above_measured_percent": 3.3, "magnetic_order": "ferromagnetic, undecided"}, {"method": "PBE", "program": "our DFT code", "notes": ["Its formation energy is from hcp Gd (space group P6_3/mmc, antiferromagnetic in PBE, unlike the real metal) and fcc Pt (space group Fm-3m)."], "values": {"formation energy": -1.217}, "minus_measured": {"formation energy": -0.084}, "volume_above_measured_percent": 3.1, "magnetic_order": "antiferromagnetic, undecided", "vCPU_hours": 1.4, "longest_run": "Our DFT code, PBE single point (8 atoms, 480 k-points, spin-polarised): 54 s on 4 vCPUs (AMD EPYC)"}, {"method": "PBEsol", "program": "our DFT code", "notes": ["Its formation energy is from hcp Gd (space group P6_3/mmc, antiferromagnetic in PBEsol, unlike the real metal) and fcc Pt (space group Fm-3m)."], "values": {"formation energy": -1.182}, "minus_measured": {"formation energy": -0.049}, "volume_above_measured_percent": -1.8, "magnetic_order": "antiferromagnetic, undecided", "vCPU_hours": 1.2, "longest_run": "Our DFT code, PBEsol relaxation (8 atoms, 480 k-points, spin-polarised, 4 steps): 46 s on 16 vCPUs (AMD EPYC)"}, {"method": "PBEsol", "program": "VASP 6.6.1", "notes": ["Its formation energy is from hcp Gd (space group P6_3/mmc, antiferromagnetic in PBEsol, unlike the real metal) and fcc Pt (space group Fm-3m)."], "values": {"formation energy": -1.188}, "minus_measured": {"formation energy": -0.055}, "volume_above_measured_percent": -1.7, "magnetic_order": "ferromagnetic, undecided"}, {"method": "revPBE", "program": "our DFT code", "values": {"formation energy": -1.216}, "minus_measured": {"formation energy": -0.083}, "volume_above_measured_percent": 5.3, "magnetic_order": "ferromagnetic, undecided", "vCPU_hours": 1.6, "longest_run": "Our DFT code, revPBE single point with band energies (8 atoms, 576 k-points, bands at 220 k-points, spin-polarised): 58 s on 16 vCPUs (Intel Xeon)"}, {"method": "RPBE", "program": "our DFT code", "values": {"formation energy": -1.214}, "minus_measured": {"formation energy": -0.081}, "volume_above_measured_percent": 6.2, "magnetic_order": "ferromagnetic, undecided", "vCPU_hours": 1.1, "longest_run": "Our DFT code, RPBE single point (8 atoms, 576 k-points, spin-polarised): 37 s on 16 vCPUs (AMD EPYC)"}], "GGAs with dispersion forces": [{"method": "BEEF-vdW", "program": "VASP 6.6.1", "values": {"formation energy": -1.219}, "minus_measured": {"formation energy": -0.086}, "volume_above_measured_percent": 5.7, "magnetic_order": "ferromagnetic, undecided", "notes_on_the_results": {"notes": ["Its formation energy is from hcp Gd (space group P6_3/mmc, antiferromagnetic in BEEF-vdW, unlike the real metal) and fcc Pt (space group Fm-3m, ferromagnetic in BEEF-vdW, unlike the real metal)."]}}, {"method": "optB86b-vdW", "program": "VASP 6.6.1", "values": {"formation energy": -1.241}, "minus_measured": {"formation energy": -0.108}, "volume_above_measured_percent": 0.5, "magnetic_order": "ferromagnetic, undecided", "notes_on_the_results": {"notes": ["Its formation energy is from hcp Gd (space group P6_3/mmc, antiferromagnetic in optB86b-vdW, unlike the real metal) and fcc Pt (space group Fm-3m)."]}}, {"method": "optB88-vdW", "program": "VASP 6.6.1", "values": {"formation energy": -1.315}, "minus_measured": {"formation energy": -0.182}, "volume_above_measured_percent": 2.5, "magnetic_order": "ferromagnetic, undecided", "notes_on_the_results": {"notes": ["Its formation energy is from hcp Gd (space group P6_3/mmc, antiferromagnetic in optB88-vdW, unlike the real metal) and fcc Pt (space group Fm-3m)."]}}, {"method": "PBE+D3", "program": "our DFT code", "values": {"formation energy": -1.189}, "minus_measured": {"formation energy": -0.056}, "volume_above_measured_percent": -1.3, "magnetic_order": "antiferromagnetic, undecided", "vCPU_hours": 1.3, "longest_run": "Our DFT code, PBE+D3 relaxation (8 atoms, 480 k-points, spin-polarised, 4 steps): 57 s on 16 vCPUs (Intel Xeon)", "notes_on_the_results": {"notes": ["Its formation energy is from hcp Gd (space group P6_3/mmc, antiferromagnetic in PBE+D3, unlike the real metal) and fcc Pt (space group Fm-3m)."]}}, {"method": "rev-vdW-DF2", "program": "VASP 6.6.1", "values": {"formation energy": -1.245}, "minus_measured": {"formation energy": -0.112}, "volume_above_measured_percent": 0.9, "magnetic_order": "ferromagnetic, undecided", "notes_on_the_results": {"notes": ["Its formation energy is from hcp Gd (space group P6_3/mmc, antiferromagnetic in rev-vdW-DF2, unlike the real metal) and fcc Pt (space group Fm-3m)."]}}, {"method": "revPBE+D3", "program": "our DFT code", "values": {"formation energy": -1.155}, "minus_measured": {"formation energy": -0.022}, "volume_above_measured_percent": -2.9, "magnetic_order": "antiferromagnetic, undecided", "vCPU_hours": 1.2, "longest_run": "Our DFT code, revPBE+D3 single point (8 atoms, 480 k-points, spin-polarised): 50 s on 4 vCPUs (AMD EPYC)", "notes_on_the_results": {"notes": ["Its formation energy is from hcp Gd (space group P6_3/mmc, antiferromagnetic in revPBE+D3, unlike the real metal) and fcc Pt (space group Fm-3m)."]}}, {"method": "rVV10", "program": "VASP 6.6.1", "values": {"formation energy": -1.253}, "minus_measured": {"formation energy": -0.12}, "volume_above_measured_percent": 5.3, "magnetic_order": "ferromagnetic, undecided", "notes_on_the_results": {"notes": ["Its formation energy is from hcp Gd (space group P6_3/mmc, antiferromagnetic in rVV10, unlike the real metal) and fcc Pt (space group Fm-3m)."]}}, {"method": "vdW-DF-cx", "program": "VASP 6.6.1", "values": {"formation energy": -1.213}, "minus_measured": {"formation energy": -0.08}, "volume_above_measured_percent": -1.1, "magnetic_order": "ferromagnetic, undecided", "notes_on_the_results": {"notes": ["Its formation energy is from hcp Gd (space group P6_3/mmc, antiferromagnetic in vdW-DF-cx, unlike the real metal) and fcc Pt (space group Fm-3m)."]}}, {"method": "vdW-DF2", "program": "VASP 6.6.1", "values": {"formation energy": -1.418}, "minus_measured": {"formation energy": -0.285}, "volume_above_measured_percent": 13.0, "magnetic_order": "antiferromagnetic, undecided", "notes_on_the_results": {"notes": ["Its formation energy is from hcp Gd (space group P6_3/mmc, antiferromagnetic in vdW-DF2, unlike the real metal) and fcc Pt (space group Fm-3m)."]}}, {"method": "vdW-DF3-opt2", "program": "VASP 6.6.1", "values": {"formation energy": -1.243}, "minus_measured": {"formation energy": -0.11}, "volume_above_measured_percent": 0.5, "magnetic_order": "ferromagnetic, undecided", "notes_on_the_results": {"notes": ["Its formation energy is from hcp Gd (space group P6_3/mmc, antiferromagnetic in vdW-DF3-opt2, unlike the real metal) and fcc Pt (space group Fm-3m)."]}}, {"method": "BEEF-vdW, with its ensemble's spread", "program": "VASP 6.6.1", "relaxed_again_from": "r²SCAN", "magnetic_order_of_its_ground_state": "ferromagnetic", "uncertainty_of_the_calculation": {"formation energy": 0.16}, "values": {"formation energy": -1.219}, "minus_measured": {"formation energy": -0.086}}], "meta-GGAs": [{"method": "LAK", "program": "VASP 6.6.1", "values": {"formation energy": -1.273}, "minus_measured": {"formation energy": -0.14}, "volume_above_measured_percent": 7.0, "magnetic_order": "ferromagnetic", "notes_on_the_results": {"notes": ["Its formation energy is from ferromagnetic hcp Gd (space group P6_3/mmc) and fcc Pt (space group Fm-3m, ferromagnetic in LAK, unlike the real metal)."]}}, {"method": "r²SCAN", "program": "our DFT code", "values": {"formation energy": -1.279, "cohesive energy": 6.13}, "minus_measured": {"formation energy": -0.146, "cohesive energy": 0.01}, "volume_above_measured_percent": 1.6, "magnetic_order": "ferromagnetic", "vCPU_hours": 2.4, "longest_run": "Our DFT code, r²SCAN single point (16 atoms, 96 k-points, spin-polarised, light settings): 81 s on 16 vCPUs (Intel Xeon)"}, {"method": "r²SCAN", "program": "VASP 6.6.1", "values": {"formation energy": -1.286, "cohesive energy": 6.12}, "minus_measured": {"formation energy": -0.153, "cohesive energy": 0.0}, "volume_above_measured_percent": 1.5, "magnetic_order": "ferromagnetic"}, {"method": "r²SCAN", "program": "ABINIT 10.8.3", "values": {"formation energy": -1.271}, "minus_measured": {"formation energy": -0.138}, "volume_above_measured_percent": 2.3, "magnetic_order": "ferromagnetic, undecided"}, {"method": "r²SCAN+D3", "program": "our DFT code", "values": {"formation energy": -1.271}, "minus_measured": {"formation energy": -0.138}, "volume_above_measured_percent": -0.3, "magnetic_order": "ferromagnetic, undecided", "vCPU_hours": 1.9, "longest_run": "Our DFT code, r²SCAN+D3 single point (16 atoms, 96 k-points, spin-polarised, light settings): 54 s on 16 vCPUs (Intel Xeon)"}, {"method": "r²SCAN+D4", "program": "our DFT code", "values": {"formation energy": -1.27}, "minus_measured": {"formation energy": -0.137}, "volume_above_measured_percent": 0.6, "magnetic_order": "ferromagnetic, undecided", "vCPU_hours": 1.5, "longest_run": "Our DFT code, r²SCAN+D4 relaxation (8 atoms, 480 k-points, spin-polarised, 4 steps): 47 s on 16 vCPUs (Intel Xeon)"}, {"method": "r²SCAN+rVV10", "program": "our DFT code", "values": {"formation energy": -1.257, "cohesive energy": 6.46}, "minus_measured": {"formation energy": -0.124, "cohesive energy": 0.34}, "volume_above_measured_percent": 0.0, "magnetic_order": "ferromagnetic, undecided", "vCPU_hours": 1.6, "longest_run": "Our DFT code, r²SCAN+rVV10 relaxation (8 atoms, 480 k-points, spin-polarised, 4 steps): 57 s on 16 vCPUs (AMD EPYC)"}, {"method": "r²SCAN+rVV10, corrected for spin–orbit coupling", "program": "our DFT code", "structure_from": "r²SCAN+rVV10", "spin_orbit_shift_from": {"formation energy": "r²SCAN+rVV10+SOC in our DFT code"}, "values": {"formation energy": -1.225}, "minus_measured": {"formation energy": -0.092}, "vCPU_hours": 0.96, "longest_run": "Our DFT code, r²SCAN+rVV10+SOC single point with density of states (8 atoms, 96 k-points, 768-point k-mesh for the density of states): 3.6 min on 16 vCPUs (Intel Xeon)"}, {"method": "r²SCAN, corrected for spin–orbit coupling", "program": "our DFT code", "structure_from": "r²SCAN", "spin_orbit_shift_from": {"formation energy": "r²SCAN+SOC in our DFT code"}, "values": {"formation energy": -1.246}, "minus_measured": {"formation energy": -0.113}, "vCPU_hours": 1.1, "longest_run": "Our DFT code, r²SCAN+SOC single point with density of states (8 atoms, 96 k-points, 768-point k-mesh for the density of states): 4.3 min on 16 vCPUs (AMD EPYC)"}], "hybrid functionals": [{"method": "B3LYP", "program": "our DFT code", "values": {"formation energy": -1.481}, "minus_measured": {"formation energy": -0.348}, "volume_above_measured_percent": 6.5, "magnetic_order": "ferromagnetic, undecided", "vCPU_hours": 15, "longest_run": "Our DFT code, B3LYP relaxation (8 atoms, 90 k-points, spin-polarised, 6 steps): 21 min on 16 vCPUs (AMD EPYC)", "notes_on_the_results": {"notes": ["Its formation energy is from ferromagnetic hcp Gd (space group P6_3/mmc) and fcc Pt (space group Fm-3m, ferromagnetic in the lowest state that our search found in B3LYP, unlike the real metal)."]}}, {"method": "HSE06", "program": "our DFT code", "values": {"formation energy": -1.273}, "minus_measured": {"formation energy": -0.14}, "volume_above_measured_percent": 2.2, "magnetic_order": "ferromagnetic, undecided", "vCPU_hours": 12, "longest_run": "Our DFT code, HSE06 relaxation (8 atoms, 90 k-points, spin-polarised, 5 steps): 17 min on 16 vCPUs (AMD EPYC)", "notes_on_the_results": {"notes": ["Its formation energy is from ferromagnetic hcp Gd (space group P6_3/mmc) and fcc Pt (space group Fm-3m, ferromagnetic in the lowest state that our search found in HSE06, unlike the real metal; the moments lower it by about 40 meV per atom)."]}}, {"method": "HSE06+D3", "program": "our DFT code", "values": {"formation energy": -1.272}, "minus_measured": {"formation energy": -0.139}, "volume_above_measured_percent": -3.7, "magnetic_order": "ferromagnetic, undecided", "vCPU_hours": 16, "longest_run": "Our DFT code, HSE06+D3 relaxation (8 atoms, 90 k-points, spin-polarised, 7 steps): 25 min on 16 vCPUs (Intel Xeon)", "notes_on_the_results": {"notes": ["Its formation energy is from ferromagnetic hcp Gd (space group P6_3/mmc) and fcc Pt (space group Fm-3m, ferromagnetic in the lowest state that our search found in HSE06+D3, unlike the real metal; the moments lower it by about 40 meV per atom)."]}}, {"method": "HSEsol", "program": "our DFT code", "values": {"formation energy": -1.272}, "minus_measured": {"formation energy": -0.139}, "volume_above_measured_percent": -0.9, "magnetic_order": "ferromagnetic, undecided", "vCPU_hours": 12, "longest_run": "Our DFT code, HSEsol relaxation (8 atoms, 90 k-points, spin-polarised, 6 steps): 18 min on 16 vCPUs (Intel Xeon)", "notes_on_the_results": {"notes": ["Its formation energy is from ferromagnetic hcp Gd (space group P6_3/mmc) and fcc Pt (space group Fm-3m, ferromagnetic in the lowest state that our search found in HSEsol, unlike the real metal)."]}}, {"method": "PBE0", "program": "our DFT code", "values": {"formation energy": -1.277}, "minus_measured": {"formation energy": -0.144}, "volume_above_measured_percent": 2.3, "magnetic_order": "ferromagnetic, undecided", "vCPU_hours": 15, "longest_run": "Our DFT code, PBE0 relaxation (8 atoms, 90 k-points, spin-polarised, 5 steps): 15 min on 16 vCPUs (AMD EPYC)", "notes_on_the_results": {"notes": ["Its formation energy is from ferromagnetic hcp Gd (space group P6_3/mmc) and fcc Pt (space group Fm-3m, ferromagnetic in the lowest state that our search found in PBE0, unlike the real metal)."]}}, {"method": "r²SCANh", "program": "our DFT code", "values": {"formation energy": -1.299}, "minus_measured": {"formation energy": -0.166}, "volume_above_measured_percent": 1.5, "magnetic_order": "ferromagnetic, undecided", "vCPU_hours": 12, "longest_run": "Our DFT code, r²SCANh relaxation (8 atoms, 90 k-points, spin-polarised, 4 steps): 12 min on 16 vCPUs (Intel Xeon)", "notes_on_the_results": {"notes": ["Its formation energy is from ferromagnetic hcp Gd (space group P6_3/mmc) and fcc Pt (space group Fm-3m, ferromagnetic in the lowest state that our search found in r²SCANh, unlike the real metal)."]}}, {"method": "HSE06, corrected for spin–orbit coupling", "program": "our DFT code", "structure_from": "HSE06", "spin_orbit_shift_from": {"formation energy": "r²SCAN+SOC in our DFT code"}, "values": {"formation energy": -1.24}, "minus_measured": {"formation energy": -0.107}, "vCPU_hours": 0.77, "longest_run": "Our DFT code, r²SCAN+SOC single point with density of states (8 atoms, 96 k-points, 768-point k-mesh for the density of states): 2.9 min on 16 vCPUs (AMD EPYC)", "notes_on_the_results": {"notes": ["Its formation energy is from ferromagnetic hcp Gd (space group P6_3/mmc) and fcc Pt (space group Fm-3m, ferromagnetic in the lowest state that our search found in HSE06, unlike the real metal; the moments lower it by about 40 meV per atom)."]}}], "the RPA": [{"method": "RPA", "program": "VASP 6.6.1", "structure_from": "r²SCAN", "magnetic_order_of_its_ground_state": "ferromagnetic", "uncertainty_of_the_calculation": {"formation energy": 0.07}, "notes": ["In our two tests on magnetic alloys the RPA was no surer than r²SCAN: both came within 0.02 eV per atom of CoPt's measured formation enthalpy, and bound FePt about 0.1 too strongly.", "The RPA's orbitals, r²SCAN's and not PBEsol's, were chosen here partly because they matched measured energies and volumes slightly better, in tests that may have included this crystal."], "values": {"formation energy": -1.23}, "minus_measured": {"formation energy": -0.1}}]}, "without_a_value": [{"methods": ["SCAN in VASP"], "why": "Our set-up doesn't run it."}, {"methods": ["revTPSS in VASP"], "why": "Our set-up doesn't run it."}, {"methods": ["MS2 in VASP"], "why": "Our set-up doesn't run it."}, {"methods": ["r²SCAN-L in VASP"], "why": "Our set-up doesn't run it."}, {"methods": ["OFR2 in VASP"], "why": "Our set-up doesn't run it."}, {"methods": ["AFQMC on cohesion, on r²SCAN in our DFT code"], "why": "Our set-up doesn't run it: AFQMC isn't set up for Gd, for want of an atomic dataset with which its Hartree–Fock and RPA parts are known to be sound."}, {"methods": ["diffusion Monte Carlo on cohesion, on r²SCAN in our DFT code"], "why": "Our set-up doesn't run it: This tool has no energy for a free atom of Gd."}]}